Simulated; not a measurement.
{"formula": "Y3Al5O12", "space_group": "Ia-3d", "property": "heat capacity and entropy", "units": {"heat capacity": "J/(K·mol of atoms)"}, "notes": ["A measured heat capacity is at constant pressure, and so tends to lie above one at constant volume. It also includes any share of the spins and of the conduction electrons.", "The starting structure is a measured one from the Crystallography Open Database, with 80 atoms in the primitive cell.", "A method without structure_from relaxed the crystal itself. Its time sums all of its runs on this crystal, with any search of magnetic orders. A method with structure_from starts from that ground state, whose runs its time leaves out, and so does one with relaxed_again_from, which then relaxes the crystal by its own method. Runs on elements and free atoms, which many crystals share, are mostly left out too. Machines differ, so like runs' times can differ severalfold. K-points are counted before symmetry."], "measured": [{"quantity": "heat capacity", "value": 17.9, "source": "quoted by Swanson, thesis, 2021"}], "calculated": {"learned potentials": [{"method": "PET-MAD, harmonic, at constant volume, on a structure that the potential relaxed and DFT didn't, at 298 K", "program": "the learned potential PET-MAD", "relaxed_again_from": "r²SCAN", "calculation": "harmonic phonons in a learned potential", "values": {"heat capacity": 17.5}, "minus_measured": {"heat capacity": -0.4}, "vCPU_hours": 0.57, "longest_run": "phonopy, phonon spectrum and thermal properties from given force constants (80 atoms): 3 s on 4 vCPUs (Intel Xeon)"}, {"method": "PET-MAD, quasi-harmonic to first order, at constant pressure, on a structure that the potential relaxed and DFT didn't, at 300 K", "program": "the learned potential PET-MAD", "relaxed_again_from": "r²SCAN", "calculation": "quasi-harmonic phonons in a learned potential", "values": {"heat capacity": 17.8}, "minus_measured": {"heat capacity": -0.1}, "vCPU_hours": 0.61, "longest_run": "The learned potential PET-MAD, relaxation, and quasi-harmonic phonons in supercells (80-atom unit cell): 2.2 min on 16 vCPUs (AMD EPYC)"}, {"method": "PET-OMAD, harmonic, at constant volume, on a structure that the potential relaxed and DFT didn't, at 298 K", "program": "the learned potential PET-OMAD", "relaxed_again_from": "r²SCAN", "calculation": "harmonic phonons in a learned potential", "values": {"heat capacity": 17.7}, "minus_measured": {"heat capacity": -0.2}, "vCPU_hours": 0.39, "longest_run": "phonopy, phonon spectrum and thermal properties from given force constants (80 atoms): 3 s on 4 vCPUs (Intel Xeon)"}, {"method": "PET-OMAD, quasi-harmonic to first order, at constant pressure, on a structure that the potential relaxed and DFT didn't, at 300 K", "program": "the learned potential PET-OMAD", "relaxed_again_from": "r²SCAN", "calculation": "quasi-harmonic phonons in a learned potential", "values": {"heat capacity": 18.0}, "minus_measured": {"heat capacity": 0.1}, "vCPU_hours": 0.66, "longest_run": "The learned potential PET-OMAD, relaxation, and quasi-harmonic phonons in supercells (80-atom unit cell): 2.4 min on 16 vCPUs (AMD EPYC)"}, {"method": "PET-OMat, harmonic, at constant volume, on a structure that the potential relaxed and DFT didn't, at 298 K", "program": "the learned potential PET-OMat", "relaxed_again_from": "r²SCAN", "calculation": "harmonic phonons in a learned potential", "values": {"heat capacity": 17.8}, "minus_measured": {"heat capacity": -0.1}, "vCPU_hours": 0.52, "longest_run": "phonopy, phonon spectrum and thermal properties from given force constants (80 atoms): 3 s on 4 vCPUs (Intel Xeon)"}, {"method": "PET-OMat, quasi-harmonic to first order, at constant pressure, on a structure that the potential relaxed and DFT didn't, at 300 K", "program": "the learned potential PET-OMat", "relaxed_again_from": "r²SCAN", "calculation": "quasi-harmonic phonons in a learned potential", "values": {"heat capacity": 18.2}, "minus_measured": {"heat capacity": 0.3}, "vCPU_hours": 0.57, "longest_run": "The learned potential PET-OMat, relaxation, and quasi-harmonic phonons in supercells (80-atom unit cell): 2.1 min on 16 vCPUs (AMD EPYC)"}], "GGAs": [{"method": "PBEsol, harmonic, at constant volume, at 298 K, on the crystal relaxed again in that", "program": "dft", "relaxed_again_from": "r²SCAN", "calculation": "harmonic phonons", "values": {"heat capacity": 17.6}, "minus_measured": {"heat capacity": -0.3}, "vCPU_hours": 2.2, "longest_run": "PBEsol single point (160 atoms, 2×2×2 k-mesh): 36 s on 16 vCPUs (Intel Xeon)"}, {"method": "PBEsol, quasi-harmonic to first order, at constant pressure, with the electrons' part, if any, at 300 K, on the crystal relaxed again in that", "program": "The DFT code; the learned potential PET-OMAD; the learned potential PET-MAD; the learned potential PET-OMat", "relaxed_again_from": "r²SCAN", "calculation": "quasi-harmonic phonons", "notes": ["Learned potentials only chose its wavevectors and screened its stability."], "values": {"heat capacity": 17.9}, "minus_measured": {"heat capacity": 0.0}, "vCPU_hours": 5.1, "longest_run": "PBEsol single point (160 atoms, 8 k-points): 90 s on 16 vCPUs (Intel Xeon)"}], "meta-GGAs": [{"method": "r²SCAN, harmonic, at constant volume, at 298 K", "program": "dft", "structure_from": "r²SCAN", "calculation": "harmonic phonons", "values": {"heat capacity": 17.3}, "minus_measured": {"heat capacity": -0.6}, "vCPU_hours": 3.2, "longest_run": "r²SCAN single point (160 atoms, 2×2×2 k-mesh): 57 s on 16 vCPUs (AMD EPYC)"}, {"method": "r²SCAN, quasi-harmonic to first order, at constant pressure, with the electrons' part, if any, at 300 K", "program": "The DFT code; the learned potential PET-OMAD; the learned potential PET-MAD; the learned potential PET-OMat", "structure_from": "r²SCAN", "calculation": "quasi-harmonic phonons", "notes": ["Learned potentials only chose its wavevectors and screened its stability."], "values": {"heat capacity": 17.6}, "minus_measured": {"heat capacity": -0.3}, "vCPU_hours": 5.8, "longest_run": "r²SCAN single point (160 atoms, 8 k-points): 62 s on 16 vCPUs (AMD EPYC)"}]}}